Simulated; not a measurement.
{"formula": "MgB2", "space_group": "P6/mmm", "property": "Sommerfeld coefficient", "units": {"Sommerfeld coefficient": "mJ/(mol K²)"}, "notes": ["A measured coefficient includes the enhancement of the electrons' mass by phonons and by spin fluctuations.", "The measured volume is a single paper's, mostly at room temperature, and other papers' can differ from it by 1 or 2%.", "A value from a ground state's bands leaves out spin–orbit coupling.", "The starting structure is a measured one from the Crystallography Open Database, with 3 atoms in the primitive cell.", "A method without structure_from relaxed the crystal itself. Its time sums all of its runs on this crystal, with any search of magnetic orders. A method with structure_from starts from that ground state, whose runs its time leaves out, and so does one with relaxed_again_from, which then relaxes the crystal by its own method. Runs on elements and free atoms, which many crystals share, are mostly left out too. Machines differ, so like runs' times can differ severalfold. K-points are counted before symmetry."], "measured": [{"quantity": "Sommerfeld coefficient", "value": 2.6, "conditions": "extrapolated to the upper critical field of 16 T, from the specific heat, on a powder", "source": "Fisher et al., arXiv:cond-mat/0107072, 2001"}], "calculated": {"the local density approximation": [{"method": "LDA's bands alone, averaged over about 0.1 eV", "program": "our DFT code", "values": {"Sommerfeld coefficient": 1.62}, "minus_measured": {"Sommerfeld coefficient": -0.98}, "volume_above_measured_percent": -5.0, "vCPU_hours": 0.036, "longest_run": "Our DFT code, LDA relaxation (3 atoms, 9,196 k-points, 4 steps): 24 s on 4 vCPUs (Intel Xeon)"}], "GGAs": [{"method": "AM05's bands alone, averaged over about 0.1 eV", "program": "VASP 6.6.1", "values": {"Sommerfeld coefficient": 1.64}, "minus_measured": {"Sommerfeld coefficient": -0.96}, "volume_above_measured_percent": -2.2}, {"method": "BLYP's bands alone, averaged over about 0.1 eV", "program": "our DFT code", "values": {"Sommerfeld coefficient": 1.68}, "minus_measured": {"Sommerfeld coefficient": -0.92}, "volume_above_measured_percent": 0.9, "vCPU_hours": 0.042, "longest_run": "Our DFT code, BLYP relaxation (3 atoms, 9,196 k-points, 5 steps): 30 s on 4 vCPUs (Intel Xeon)"}, {"method": "PBE's bands alone, averaged over about 0.1 eV", "program": "VASP 6.6.1", "values": {"Sommerfeld coefficient": 1.66}, "minus_measured": {"Sommerfeld coefficient": -0.94}, "volume_above_measured_percent": -0.6}, {"method": "PBE's bands alone, averaged over about 0.1 eV", "program": "our DFT code", "values": {"Sommerfeld coefficient": 1.65}, "minus_measured": {"Sommerfeld coefficient": -0.95}, "volume_above_measured_percent": -0.6, "vCPU_hours": 0.027, "longest_run": "Our DFT code, PBE relaxation (3 atoms, 9,196 k-points, 5 steps): 13 s on 4 vCPUs (Intel Xeon)"}, {"method": "PBEsol's bands alone, averaged over about 0.1 eV", "program": "our DFT code", "values": {"Sommerfeld coefficient": 1.63}, "minus_measured": {"Sommerfeld coefficient": -0.97}, "volume_above_measured_percent": -2.1, "vCPU_hours": 0.026, "longest_run": "Our DFT code, PBEsol relaxation (3 atoms, 9,196 k-points, 5 steps): 9 s on 4 vCPUs (Intel Xeon)"}, {"method": "PBEsol's bands alone, averaged over about 0.1 eV", "program": "VASP 6.6.1", "values": {"Sommerfeld coefficient": 1.64}, "minus_measured": {"Sommerfeld coefficient": -0.96}, "volume_above_measured_percent": -2.1}, {"method": "revPBE's bands alone, averaged over about 0.1 eV", "program": "our DFT code", "values": {"Sommerfeld coefficient": 1.66}, "minus_measured": {"Sommerfeld coefficient": -0.94}, "volume_above_measured_percent": 1.2, "vCPU_hours": 0.027, "longest_run": "Our DFT code, revPBE relaxation (3 atoms, 8,379 k-points, 5 steps): 11 s on 4 vCPUs (Intel Xeon)"}, {"method": "RPBE's bands alone, averaged over about 0.1 eV", "program": "our DFT code", "values": {"Sommerfeld coefficient": 1.67}, "minus_measured": {"Sommerfeld coefficient": -0.93}, "volume_above_measured_percent": 1.7, "vCPU_hours": 0.022, "longest_run": "Our DFT code, RPBE relaxation (3 atoms, 8,379 k-points, 5 steps): 10 s on 4 vCPUs (Intel Xeon)"}], "GGAs with dispersion forces": [{"method": "BEEF-vdW's bands alone, averaged over about 0.1 eV", "program": "VASP 6.6.1", "values": {"Sommerfeld coefficient": 1.65}, "minus_measured": {"Sommerfeld coefficient": -0.95}, "volume_above_measured_percent": -0.3}, {"method": "optB86b-vdW's bands alone, averaged over about 0.1 eV", "program": "VASP 6.6.1", "values": {"Sommerfeld coefficient": 1.66}, "minus_measured": {"Sommerfeld coefficient": -0.94}, "volume_above_measured_percent": -1.1}, {"method": "optB88-vdW's bands alone, averaged over about 0.1 eV", "program": "VASP 6.6.1", "values": {"Sommerfeld coefficient": 1.66}, "minus_measured": {"Sommerfeld coefficient": -0.94}, "volume_above_measured_percent": -1.0}, {"method": "PBE+D3's bands alone, averaged over about 0.1 eV", "program": "our DFT code", "values": {"Sommerfeld coefficient": 1.61}, "minus_measured": {"Sommerfeld coefficient": -0.99}, "volume_above_measured_percent": -3.9, "vCPU_hours": 0.03, "longest_run": "Our DFT code, PBE+D3 relaxation (3 atoms, 9,196 k-points, 5 steps): 17 s on 4 vCPUs (Intel Xeon)"}, {"method": "rev-vdW-DF2's bands alone, averaged over about 0.1 eV", "program": "VASP 6.6.1", "values": {"Sommerfeld coefficient": 1.66}, "minus_measured": {"Sommerfeld coefficient": -0.94}, "volume_above_measured_percent": -1.3}, {"method": "revPBE+D3's bands alone, averaged over about 0.1 eV", "program": "our DFT code", "values": {"Sommerfeld coefficient": 1.6}, "minus_measured": {"Sommerfeld coefficient": -1.0}, "volume_above_measured_percent": -5.3, "vCPU_hours": 0.039, "longest_run": "Our DFT code, revPBE+D3 relaxation (3 atoms, 9,196 k-points, 4 steps): 24 s on 4 vCPUs (Intel Xeon)"}, {"method": "rVV10's bands alone, averaged over about 0.1 eV", "program": "VASP 6.6.1", "values": {"Sommerfeld coefficient": 1.67}, "minus_measured": {"Sommerfeld coefficient": -0.93}, "volume_above_measured_percent": -0.8}, {"method": "vdW-DF-cx's bands alone, averaged over about 0.1 eV", "program": "VASP 6.6.1", "values": {"Sommerfeld coefficient": 1.66}, "minus_measured": {"Sommerfeld coefficient": -0.94}, "volume_above_measured_percent": -0.6}, {"method": "vdW-DF2's bands alone, averaged over about 0.1 eV", "program": "VASP 6.6.1", "values": {"Sommerfeld coefficient": 1.69}, "minus_measured": {"Sommerfeld coefficient": -0.91}, "volume_above_measured_percent": 0.7}, {"method": "vdW-DF3-opt2's bands alone, averaged over about 0.1 eV", "program": "VASP 6.6.1", "values": {"Sommerfeld coefficient": 1.65}, "minus_measured": {"Sommerfeld coefficient": -0.95}, "volume_above_measured_percent": -1.8}], "meta-GGAs": [{"method": "LAK's bands alone, averaged over about 0.1 eV", "program": "VASP 6.6.1", "values": {"Sommerfeld coefficient": 1.5}, "minus_measured": {"Sommerfeld coefficient": -1.1}, "volume_above_measured_percent": -2.3}, {"method": "MS2's bands alone, averaged over about 0.1 eV", "program": "VASP 6.6.1", "values": {"Sommerfeld coefficient": 1.57}, "minus_measured": {"Sommerfeld coefficient": -1.03}, "volume_above_measured_percent": -2.3}, {"method": "revTPSS's bands alone, averaged over about 0.1 eV", "program": "VASP 6.6.1", "values": {"Sommerfeld coefficient": 1.62}, "minus_measured": {"Sommerfeld coefficient": -0.98}, "volume_above_measured_percent": -1.8}, {"method": "r²SCAN's bands alone, averaged over about 0.1 eV", "program": "our DFT code", "values": {"Sommerfeld coefficient": 1.54}, "minus_measured": {"Sommerfeld coefficient": -1.06}, "volume_above_measured_percent": -1.4, "vCPU_hours": 0.15, "longest_run": "Our DFT code, r²SCAN relaxation (3 atoms, 9,196 k-points, 5 steps): 31 s on 16 vCPUs (Intel Xeon)"}, {"method": "r²SCAN's bands alone, averaged over about 0.1 eV", "program": "VASP 6.6.1", "values": {"Sommerfeld coefficient": 1.54}, "minus_measured": {"Sommerfeld coefficient": -1.06}, "volume_above_measured_percent": -1.8}, {"method": "r²SCAN's bands alone, averaged over about 0.1 eV", "program": "ABINIT 10.8.3", "values": {"Sommerfeld coefficient": 1.54}, "minus_measured": {"Sommerfeld coefficient": -1.06}, "volume_above_measured_percent": -1.1}, {"method": "r²SCAN+D3's bands alone, averaged over about 0.1 eV", "program": "our DFT code", "values": {"Sommerfeld coefficient": 1.52}, "minus_measured": {"Sommerfeld coefficient": -1.08}, "volume_above_measured_percent": -2.9, "vCPU_hours": 0.062, "longest_run": "Our DFT code, r²SCAN+D3 relaxation (3 atoms, 9,196 k-points, 5 steps): 44 s on 4 vCPUs (Intel Xeon)"}, {"method": "r²SCAN+D4's bands alone, averaged over about 0.1 eV", "program": "our DFT code", "values": {"Sommerfeld coefficient": 1.53}, "minus_measured": {"Sommerfeld coefficient": -1.07}, "volume_above_measured_percent": -2.4, "vCPU_hours": 0.034, "longest_run": "Our DFT code, r²SCAN+D4 relaxation (3 atoms, 9,196 k-points, 5 steps): 19 s on 4 vCPUs (Intel Xeon)"}, {"method": "r²SCAN+rVV10's bands alone, averaged over about 0.1 eV", "program": "our DFT code", "values": {"Sommerfeld coefficient": 1.53}, "minus_measured": {"Sommerfeld coefficient": -1.07}, "volume_above_measured_percent": -1.7, "vCPU_hours": 0.087, "longest_run": "Our DFT code, r²SCAN+rVV10 relaxation (3 atoms, 9,196 k-points, 5 steps): 15 s on 16 vCPUs (Intel Xeon)"}, {"method": "r²SCAN-L's bands alone, averaged over about 0.1 eV", "program": "VASP 6.6.1", "values": {"Sommerfeld coefficient": 1.62}, "minus_measured": {"Sommerfeld coefficient": -0.98}, "volume_above_measured_percent": -2.5}, {"method": "SCAN's bands alone, averaged over about 0.1 eV", "program": "VASP 6.6.1", "values": {"Sommerfeld coefficient": 1.54}, "minus_measured": {"Sommerfeld coefficient": -1.06}, "volume_above_measured_percent": -2.4}]}, "without_a_value": [{"methods": ["OFR2 in VASP"], "why": "Our set-up doesn't run it."}]}